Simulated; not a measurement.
{"formula": "ScNi", "space_group": "Pm-3m", "property": "cell", "units": {"volume": "Å³ per atom", "a": "Å"}, "notes": ["The measured volume is a single paper's, mostly at room temperature, and other papers' can differ from it by 1 or 2%.", "A calculated cell leaves out zero-point and thermal expansion, unless its method names them.", "The starting structure is a measured one from the Crystallography Open Database, with 2 atoms in the primitive cell.", "A method without structure_from relaxed the crystal itself. Its time sums all of its runs on this crystal, with any search of magnetic orders. A method with structure_from starts from that ground state, whose runs its time leaves out, and so does one with relaxed_again_from, which then relaxes the crystal by its own method. Runs on elements and free atoms, which many crystals share, are mostly left out too. Machines differ, so like runs' times can differ severalfold. K-points are counted before symmetry."], "measured": [{"quantity": "volume", "value": 15.94, "conditions": "at an unlisted temperature", "source": "Transactions of the Metallurgical Society of AIME 224, 1082, 1962; COD 1523178"}, {"quantity": "a", "value": 3.171, "conditions": "at an unlisted temperature", "source": "Transactions of the Metallurgical Society of AIME 224, 1082, 1962; COD 1523178"}], "calculated": {"learned potentials": [{"method": "MACE-MPA-0 (a learned potential that was trained on PBE), at its own relaxed structure and not DFT's", "program": "UPET 0.3.1; MACE 0.3.16; ASE 3.30", "calculation": "a look by learned potentials", "values": {"volume": 16.0}, "minus_measured": {"volume": 0.06}, "vCPU_hours": 0.4, "longest_run": "The learned potentials MACE-MPA-0, PET-MAD, PET-OMat and PET-OMATPES, relaxation in each (24 atoms): 30 s on 4 vCPUs (AMD EPYC)", "time_is_shared_with": ["PET-OMATPES", "PET-OMat"]}, {"method": "PET-OMat (a learned potential that was trained on PBE), at its own relaxed structure and not DFT's", "program": "UPET 0.3.1; MACE 0.3.16; ASE 3.30", "calculation": "a look by learned potentials", "values": {"volume": 15.84}, "minus_measured": {"volume": -0.1}, "vCPU_hours": 0.4, "longest_run": "The learned potentials MACE-MPA-0, PET-MAD, PET-OMat and PET-OMATPES, relaxation in each (24 atoms): 30 s on 4 vCPUs (AMD EPYC)", "time_is_shared_with": ["PET-OMATPES", "MACE-MPA-0"]}, {"method": "PET-OMATPES (a learned potential that was trained on r²SCAN), at its own relaxed structure and not DFT's", "program": "UPET 0.3.1; MACE 0.3.16; ASE 3.30", "calculation": "a look by learned potentials", "values": {"volume": 15.68}, "minus_measured": {"volume": -0.26}, "vCPU_hours": 0.4, "longest_run": "The learned potentials MACE-MPA-0, PET-MAD, PET-OMat and PET-OMATPES, relaxation in each (24 atoms): 30 s on 4 vCPUs (AMD EPYC)", "time_is_shared_with": ["PET-OMat", "MACE-MPA-0"]}], "the local density approximation": [{"method": "LDA", "program": "our DFT code", "values": {"volume": 14.64, "a": 3.082}, "minus_measured": {"volume": -1.3, "a": -0.089}, "volume_above_measured_percent": -8.2, "vCPU_hours": 0.057, "longest_run": "Our DFT code, LDA single point (4 atoms, 1,024 k-points, spin-polarised, light settings): 12 s on 4 vCPUs (Intel Xeon)"}], "GGAs": [{"method": "AM05", "program": "VASP 6.6.1", "values": {"volume": 15.25, "a": 3.124}, "minus_measured": {"volume": -0.69, "a": -0.047}, "volume_above_measured_percent": -4.4}, {"method": "BLYP", "program": "our DFT code", "values": {"volume": 16.4, "a": 3.201}, "minus_measured": {"volume": 0.46, "a": 0.03}, "volume_above_measured_percent": 2.9, "vCPU_hours": 0.14, "longest_run": "Our DFT code, BLYP single point (4 atoms, 1,024 k-points, spin-polarised, light settings): 37 s on 4 vCPUs (Intel Xeon)"}, {"method": "PBE", "program": "VASP 6.6.1", "values": {"volume": 15.91, "a": 3.169}, "minus_measured": {"volume": -0.03, "a": -0.002}, "volume_above_measured_percent": -0.2}, {"method": "PBE", "program": "our DFT code", "values": {"volume": 15.91, "a": 3.169}, "minus_measured": {"volume": -0.03, "a": -0.002}, "volume_above_measured_percent": -0.2, "vCPU_hours": 0.066, "longest_run": "Our DFT code, PBE single point (4 atoms, 1,024 k-points, spin-polarised, light settings): 19 s on 4 vCPUs (Intel Xeon)"}, {"method": "PBEsol", "program": "our DFT code", "values": {"volume": 15.21, "a": 3.122}, "minus_measured": {"volume": -0.73, "a": -0.049}, "volume_above_measured_percent": -4.6, "vCPU_hours": 0.069, "longest_run": "Our DFT code, PBEsol single point (4 atoms, 1,024 k-points, spin-polarised, light settings): 19 s on 4 vCPUs (Intel Xeon)"}, {"method": "PBEsol", "program": "VASP 6.6.1", "values": {"volume": 15.22, "a": 3.122}, "minus_measured": {"volume": -0.72, "a": -0.049}, "volume_above_measured_percent": -4.5}, {"method": "revPBE", "program": "our DFT code", "values": {"volume": 16.28, "a": 3.193}, "minus_measured": {"volume": 0.34, "a": 0.022}, "volume_above_measured_percent": 2.1, "vCPU_hours": 0.1, "longest_run": "Our DFT code, revPBE single point (4 atoms, 1,024 k-points, spin-polarised, light settings): 19 s on 4 vCPUs (Intel Xeon)"}, {"method": "RPBE", "program": "our DFT code", "values": {"volume": 16.43, "a": 3.203}, "minus_measured": {"volume": 0.49, "a": 0.032}, "volume_above_measured_percent": 3.0, "vCPU_hours": 0.11, "longest_run": "Our DFT code, RPBE single point (4 atoms, 1,024 k-points, spin-polarised, light settings): 19 s on 4 vCPUs (Intel Xeon)"}], "GGAs with dispersion forces": [{"method": "BEEF-vdW", "program": "VASP 6.6.1", "values": {"volume": 16.02, "a": 3.176}, "minus_measured": {"volume": 0.08, "a": 0.005}, "volume_above_measured_percent": 0.5}, {"method": "optB86b-vdW", "program": "VASP 6.6.1", "values": {"volume": 15.45, "a": 3.138}, "minus_measured": {"volume": -0.49, "a": -0.033}, "volume_above_measured_percent": -3.1}, {"method": "optB88-vdW", "program": "VASP 6.6.1", "values": {"volume": 15.63, "a": 3.15}, "minus_measured": {"volume": -0.31, "a": -0.021}, "volume_above_measured_percent": -1.9}, {"method": "PBE+D3", "program": "our DFT code", "values": {"volume": 15.25, "a": 3.124}, "minus_measured": {"volume": -0.69, "a": -0.047}, "volume_above_measured_percent": -4.4, "vCPU_hours": 0.07, "longest_run": "Our DFT code, PBE+D3 single point (4 atoms, 1,024 k-points, spin-polarised, light settings): 18 s on 4 vCPUs (Intel Xeon)"}, {"method": "rev-vdW-DF2", "program": "VASP 6.6.1", "values": {"volume": 15.5, "a": 3.142}, "minus_measured": {"volume": -0.44, "a": -0.029}, "volume_above_measured_percent": -2.8}, {"method": "revPBE+D3", "program": "our DFT code", "values": {"volume": 15.01, "a": 3.108}, "minus_measured": {"volume": -0.93, "a": -0.063}, "volume_above_measured_percent": -5.9, "vCPU_hours": 0.11, "longest_run": "Our DFT code, revPBE+D3 relaxation (2 atoms, 2,916 k-points, spin-polarised, 5 steps): 26 s on 4 vCPUs (Intel Xeon)"}, {"method": "rVV10", "program": "VASP 6.6.1", "values": {"volume": 15.98, "a": 3.173}, "minus_measured": {"volume": 0.04, "a": 0.002}, "volume_above_measured_percent": 0.2}, {"method": "vdW-DF-cx", "program": "VASP 6.6.1", "values": {"volume": 15.28, "a": 3.127}, "minus_measured": {"volume": -0.66, "a": -0.044}, "volume_above_measured_percent": -4.1}, {"method": "vdW-DF2", "program": "VASP 6.6.1", "values": {"volume": 16.7, "a": 3.221}, "minus_measured": {"volume": 0.76, "a": 0.05}, "volume_above_measured_percent": 4.8}, {"method": "vdW-DF3-opt2", "program": "VASP 6.6.1", "values": {"volume": 15.45, "a": 3.138}, "minus_measured": {"volume": -0.49, "a": -0.033}, "volume_above_measured_percent": -3.1}], "meta-GGAs": [{"method": "LAK", "program": "VASP 6.6.1", "values": {"volume": 16.24, "a": 3.19}, "minus_measured": {"volume": 0.3, "a": 0.019}, "volume_above_measured_percent": 1.8}, {"method": "MS2", "program": "VASP 6.6.1", "values": {"volume": 15.49, "a": 3.141}, "minus_measured": {"volume": -0.45, "a": -0.03}, "volume_above_measured_percent": -2.8}, {"method": "revTPSS", "program": "VASP 6.6.1", "values": {"volume": 15.33, "a": 3.13}, "minus_measured": {"volume": -0.61, "a": -0.041}, "volume_above_measured_percent": -3.9}, {"method": "r²SCAN", "program": "our DFT code", "values": {"volume": 15.57, "a": 3.146}, "minus_measured": {"volume": -0.37, "a": -0.025}, "volume_above_measured_percent": -2.3, "vCPU_hours": 0.21, "longest_run": "Our DFT code, r²SCAN relaxation (2 atoms, 2,916 k-points, spin-polarised, 4 steps): 54 s on 4 vCPUs (AMD EPYC 7R43)"}, {"method": "r²SCAN", "program": "VASP 6.6.1", "values": {"volume": 15.57, "a": 3.146}, "minus_measured": {"volume": -0.37, "a": -0.025}, "volume_above_measured_percent": -2.3}, {"method": "r²SCAN", "program": "ABINIT 10.8.3", "values": {"volume": 15.62, "a": 3.149}, "minus_measured": {"volume": -0.32, "a": -0.022}, "volume_above_measured_percent": -2.1}, {"method": "r²SCAN+D3", "program": "our DFT code", "values": {"volume": 15.28, "a": 3.127}, "minus_measured": {"volume": -0.66, "a": -0.044}, "volume_above_measured_percent": -4.1, "vCPU_hours": 0.19, "longest_run": "Our DFT code, r²SCAN+D3 relaxation (2 atoms, 2,916 k-points, spin-polarised, 6 steps): 35 s on 4 vCPUs (Intel Xeon)"}, {"method": "r²SCAN+D4", "program": "our DFT code", "values": {"volume": 15.44, "a": 3.137}, "minus_measured": {"volume": -0.5, "a": -0.034}, "volume_above_measured_percent": -3.2, "vCPU_hours": 0.19, "longest_run": "Our DFT code, r²SCAN+D4 single point (4 atoms, 1,024 k-points, spin-polarised, light settings): 36 s on 4 vCPUs (Intel Xeon)"}, {"method": "r²SCAN+rVV10", "program": "our DFT code", "values": {"volume": 15.42, "a": 3.136}, "minus_measured": {"volume": -0.52, "a": -0.035}, "volume_above_measured_percent": -3.3, "vCPU_hours": 0.2, "longest_run": "Our DFT code, r²SCAN+rVV10 relaxation (2 atoms, 2,916 k-points, spin-polarised, 4 steps): 34 s on 4 vCPUs (Intel Xeon)"}], "hybrid functionals": [{"method": "B3LYP", "program": "our DFT code", "values": {"volume": 16.02, "a": 3.176}, "minus_measured": {"volume": 0.08, "a": 0.005}, "volume_above_measured_percent": 0.5, "vCPU_hours": 1.4, "longest_run": "Our DFT code, B3LYP relaxation (2 atoms, 1,372 k-points, 4 steps): 2.4 min on 16 vCPUs (AMD EPYC)"}, {"method": "HSE06", "program": "our DFT code", "values": {"volume": 15.67, "a": 3.153}, "minus_measured": {"volume": -0.27, "a": -0.018}, "volume_above_measured_percent": -1.7, "vCPU_hours": 2.2, "longest_run": "Our DFT code, HSE06 single point (2 atoms, 1,372 k-points, spin-polarised): 3.1 min on 16 vCPUs (AMD EPYC)"}, {"method": "HSE06+D3", "program": "our DFT code", "values": {"volume": 14.83, "a": 3.095}, "minus_measured": {"volume": -1.11, "a": -0.076}, "volume_above_measured_percent": -7.0, "vCPU_hours": 1.8, "longest_run": "Our DFT code, HSE06+D3 single point (2 atoms, 1,372 k-points, spin-polarised): 3.2 min on 16 vCPUs (Intel Xeon)"}, {"method": "HSEsol", "program": "our DFT code", "values": {"volume": 15.18, "a": 3.12}, "minus_measured": {"volume": -0.76, "a": -0.051}, "volume_above_measured_percent": -4.8, "vCPU_hours": 1.1, "longest_run": "Our DFT code, HSEsol relaxation (2 atoms, 1,372 k-points, 4 steps): 93 s on 16 vCPUs (AMD EPYC)"}, {"method": "PBE0", "program": "our DFT code", "values": {"volume": 15.64, "a": 3.151}, "minus_measured": {"volume": -0.3, "a": -0.02}, "volume_above_measured_percent": -1.9, "vCPU_hours": 1.4, "longest_run": "Our DFT code, PBE0 single point (2 atoms, 1,372 k-points, spin-polarised): 81 s on 16 vCPUs (Intel Xeon)"}, {"method": "r²SCAN0", "program": "our DFT code", "values": {"volume": 15.46, "a": 3.138}, "minus_measured": {"volume": -0.48, "a": -0.033}, "volume_above_measured_percent": -3.1, "vCPU_hours": 1.2, "longest_run": "Our DFT code, r²SCAN0 relaxation (2 atoms, 1,372 k-points, 4 steps): 94 s on 16 vCPUs (AMD EPYC)"}, {"method": "r²SCANh", "program": "our DFT code", "values": {"volume": 15.51, "a": 3.142}, "minus_measured": {"volume": -0.43, "a": -0.029}, "volume_above_measured_percent": -2.7, "vCPU_hours": 1.0, "longest_run": "Our DFT code, r²SCANh relaxation (2 atoms, 1,372 k-points, 4 steps): 60 s on 16 vCPUs (AMD EPYC)"}]}, "without_a_value": [{"methods": ["PBE+U in our DFT code"], "why": "Our set-up doesn't run it: PBE+U's Hubbard U and elements' energies were fitted to oxides, and don't hold in an alloy."}, {"methods": ["SCAN in VASP"], "why": "Our set-up doesn't run it."}, {"methods": ["r²SCAN-L in VASP"], "why": "Our set-up doesn't run it."}, {"methods": ["OFR2 in VASP"], "why": "Our set-up doesn't run it."}]}